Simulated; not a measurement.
{"formula": "Lu", "space_group": "P6_3/mmc", "property": "thermal expansion", "units": {"linear thermal expansion": "10⁻⁶/K"}, "notes": ["The starting structure is a measured one from the Crystallography Open Database, with 2 atoms in the primitive cell.", "Each ground state has the lowest of a few collinear magnetic orders, which needn't be the real crystal's.", "A method without structure_from relaxed the crystal itself. Its time sums all of its runs on this crystal, with any search of magnetic orders. A method with structure_from starts from that ground state, whose runs its time leaves out, and so does one with relaxed_again_from, which then relaxes the crystal by its own method. Runs on elements and free atoms, which many crystals share, are mostly left out too. Machines differ, so like runs' times can differ severalfold. K-points are counted before symmetry."], "measured": [{"quantity": "linear thermal expansion", "value": 9.9, "conditions": "at room temperature, on a polycrystal", "source": "quoted by Wikipedia"}], "calculated": {"learned potentials": [{"method": "PET-OMat, quasi-harmonic to first order, on a structure that the potential relaxed and DFT didn't, at 300 K", "program": "the learned potential PET-OMat", "relaxed_again_from": "r²SCAN", "calculation": "quasi-harmonic phonons in a learned potential", "qualified_as": {"linear thermal expansion": "a mean over directions"}, "notes": ["The axes are those of its cell in P6_3/mmc, with a = 3.52 and c = 5.52 Å. The values along them are very unsure: the length of our pulls alone can part two equivalent directions by 10 × 10⁻⁶/K, as it did when hcp Zr was treated as orthorhombic. It leaves out electrons, spins, defects, melting and other changes of phase, and any anharmonicity beyond the modes' shift with strain.", "This first-order formula was chosen here over the full quasi-harmonic one because it matched measured expansions better, and this crystal may have been among those compared."], "values": {"linear thermal expansion": 10.2}, "minus_measured": {"linear thermal expansion": 0.3}, "vCPU_hours": 0.047, "longest_run": "The learned potential PET-OMat, relaxation, and quasi-harmonic phonons in supercells (2-atom unit cell): 30 s on 4 vCPUs (Intel Xeon)"}], "GGAs": [{"method": "PBEsol, quasi-harmonic to first order, at 300 K, on the crystal relaxed again in that", "program": "The DFT code; the learned potential PET-MAD; the learned potential PET-OMat", "relaxed_again_from": "r²SCAN", "calculation": "quasi-harmonic phonons", "qualified_as": {"linear thermal expansion": "a mean over directions"}, "notes": ["Learned potentials only chose its wavevectors and screened its stability.", "This first-order formula was chosen here over the full quasi-harmonic one because it matched measured expansions better, and this crystal may have been among those compared."], "values": {"linear thermal expansion": 9.07}, "minus_measured": {"linear thermal expansion": -0.83}, "vCPU_hours": 0.79, "longest_run": "PBEsol single point (8 atoms, 140 k-points): 68 s on 4 vCPUs (Intel Xeon)"}], "meta-GGAs": [{"method": "r²SCAN, quasi-harmonic to first order, at 300 K", "program": "The DFT code; the learned potential PET-OMat", "structure_from": "r²SCAN", "calculation": "quasi-harmonic phonons", "magnetic_order_of_its_ground_state": "ferromagnetic", "qualified_as": {"linear thermal expansion": "a mean over directions"}, "notes": ["Learned potentials only chose its wavevectors and screened its stability.", "This first-order formula was chosen here over the full quasi-harmonic one because it matched measured expansions better, and this crystal may have been among those compared."], "values": {"linear thermal expansion": 9.03}, "minus_measured": {"linear thermal expansion": -0.87}, "vCPU_hours": 6.9, "longest_run": "r²SCAN single point (8 atoms, 144 k-points, spin-polarised): 3.1 min on 16 vCPUs (Intel Xeon)"}]}, "without_a_value": [{"methods": ["quasi-harmonic phonons in a learned potential (potential: PET-MAD), on r²SCAN"], "why": "Our set-up doesn't run it: PET-MAD learned from calculations without spin."}, {"methods": ["quasi-harmonic phonons in a learned potential (potential: PET-OMAD), on r²SCAN"]}]}